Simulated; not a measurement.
{"formula": "Ca5(PO4)3F", "space_group": "P6_3/m", "property": "sound and Debye temperature", "units": {"Debye temperature": "K"}, "notes": ["The starting structure is a measured one from the Crystallography Open Database, with 42 atoms in the primitive cell.", "A method without structure_from relaxed the crystal itself. Its time sums all of its runs on this crystal, with any search of magnetic orders. A method with structure_from starts from that ground state, whose runs its time leaves out, and so does one with relaxed_again_from, which then relaxes the crystal by its own method. Runs on elements and free atoms, which many crystals share, are mostly left out too. Machines differ, so like runs' times can differ severalfold. K-points are counted before symmetry."], "measured": [{"quantity": "Debye temperature", "value": 550, "conditions": "fitted between 7 and 20 K, from the low-temperature heat capacity, on a single crystal", "source": "Hopkins et al., Technical Report AFAL-TR-70-249, 1970"}], "calculated": {"hybrid functionals": [{"method": "B3LYP, from the polycrystal's moduli", "program": "dft", "structure_from": "B3LYP", "calculation": "small strains in a hybrid", "notes": ["The DFT code strained the relaxed crystal in B3LYP. Its stresses are corrected for a coarse k-mesh by runs of r²SCAN."], "values": {"Debye temperature": 502}, "minus_measured": {"Debye temperature": -48}, "vCPU_hours": 1.5, "longest_run": "B3LYP relaxation in a fixed cell for the elastic constants (42 atoms, 2×2×2 k-mesh, 6 steps): 68 s on 16 vCPUs (Intel Xeon)"}, {"method": "HSE06, from the polycrystal's moduli", "program": "dft", "structure_from": "HSE06", "calculation": "small strains in HSE06", "notes": ["The DFT code strained the relaxed crystal in HSE06. Its stresses are corrected for a coarse k-mesh by runs of r²SCAN."], "values": {"Debye temperature": 520}, "minus_measured": {"Debye temperature": -30}, "vCPU_hours": 1.7, "longest_run": "HSE06 relaxation in a fixed cell for the elastic constants (42 atoms, 2×2×2 k-mesh, 6 steps): 65 s on 16 vCPUs (Intel Xeon)"}, {"method": "PBE0, from the polycrystal's moduli", "program": "dft", "structure_from": "PBE0", "calculation": "small strains in a hybrid", "notes": ["The DFT code strained the relaxed crystal in PBE0. Its stresses are corrected for a coarse k-mesh by runs of r²SCAN."], "values": {"Debye temperature": 521}, "minus_measured": {"Debye temperature": -29}, "vCPU_hours": 1.9, "longest_run": "r²SCAN relaxation in a fixed cell for the elastic constants (42 atoms, 45 k-points, 6 steps): 90 s on 16 vCPUs (AMD EPYC)"}, {"method": "r²SCAN0, from the polycrystal's moduli", "program": "dft", "structure_from": "r²SCAN0", "calculation": "small strains in a hybrid", "notes": ["The DFT code strained the relaxed crystal in r²SCAN0. Its stresses are corrected for a coarse k-mesh by runs of r²SCAN."], "values": {"Debye temperature": 549}, "minus_measured": {"Debye temperature": -1}, "vCPU_hours": 1.9, "longest_run": "r²SCAN relaxation in a fixed cell for the elastic constants (42 atoms, 80 k-points, 6 steps): 73 s on 16 vCPUs (AMD EPYC)"}, {"method": "r²SCANh, from the polycrystal's moduli", "program": "dft", "structure_from": "r²SCANh", "calculation": "small strains in a hybrid", "notes": ["The DFT code strained the relaxed crystal in r²SCANh. Its stresses are corrected for a coarse k-mesh by runs of r²SCAN."], "values": {"Debye temperature": 539}, "minus_measured": {"Debye temperature": -11}, "vCPU_hours": 1.2, "longest_run": "r²SCAN relaxation in a fixed cell for the elastic constants (42 atoms, 45 k-points, 6 steps): 45 s on 16 vCPUs (AMD EPYC)"}]}, "without_a_value": [{"methods": ["small strains in HSE06, on HSE06+D3"], "why": "It ran, and gave no value of this that we count. Its report says: There are no elastic constants in HSE06+D3. The strained cells are first relaxed in r²SCAN+rVV10, from the hybrid's structure. There a strain of about 1% moves atoms by up to 0.15 Å, too far for the stresses to be taken as linear in it. So in that functional, and at that lattice, the crystal is very soft along that motion, or unstable."}, {"methods": ["small strains in a hybrid, on HSEsol"], "why": "It ran, and gave no value of this that we count. Its report says: There are no elastic constants in HSEsol. The strained cells are first relaxed in r²SCAN, from the hybrid's structure. There a strain of about 1% moves atoms by up to 0.16 Å, too far for the stresses to be taken as linear in it. So in that functional, and at that lattice, the crystal is very soft along that motion, or unstable."}]}